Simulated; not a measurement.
{"formula": "Ni2TiIn", "space_group": "Fm-3m", "property": "formation and cohesive energy", "units": {"formation energy": "eV per atom", "cohesive energy": "eV per atom"}, "notes": ["A measured enthalpy of formation is usually for about 298 K, and from the elements in their standard states. It includes zero-point motion and the heat that the compound and its elements take up from 0 K, which a calculated formation energy leaves out.", "The starting structure is a calculated one from the Materials Project, with 4 atoms in the primitive cell.", "Each ground state has the lowest of a few collinear magnetic orders, which needn't be the real crystal's.", "A method without structure_from relaxed the crystal itself. Its time sums all of its runs on this crystal, with any search of magnetic orders. A method with structure_from starts from that ground state, whose runs its time leaves out, and so does one with relaxed_again_from, which then relaxes the crystal by its own method. Runs on elements and free atoms, which many crystals share, are mostly left out too. Machines differ, so like runs' times can differ severalfold. K-points are counted before symmetry."], "notes_on_several_methods": [{"methods": ["B3LYP", "HSE06", "HSE06+D3", "HSEsol", "PBE0", "r²SCAN0", "r²SCANh"], "note": "Elemental Ni's magnetic order and energy are in doubt, since its d orbitals have several states. In our tests in HSE06, a ferromagnet of lower symmetry lay 0.05 eV per atom below the cubic one that was compared."}], "measured": [{"quantity": "enthalpy of formation", "value": -0.295, "conditions": "by high-temperature direct reaction calorimetry, taken here to be of the form with space group Fm-3m", "source": "Yin et al., Journal of Alloys and Compounds, 2015"}, {"quantity": "cohesive energy", "value": 4.37, "conditions": "as an enthalpy, which we made from the first enthalpy of formation above and the elements' measured enthalpies of atomisation at 298 K", "source": "for the elements, McBride et al., NASA Glenn Coefficients for Calculating Thermodynamic Properties of Individual Species, 2002; Cox et al., CODATA Key Values for Thermodynamics, 1989", "remark": "Vibrations, and the free atoms' spin–orbit coupling, usually put such a value below the cohesive energy that is calculated without them, most of all with light or with heavy elements."}], "calculated": {"learned potentials": [{"method": "MACE-MPA-0 (a learned potential that was trained on PBE), at its own relaxed structure and not DFT's", "program": "UPET 0.3.1; MACE 0.3.16; ASE 3.30", "values": {"formation energy": -0.339}, "minus_measured": {"formation energy": -0.044}, "vCPU_hours": 0.59, "longest_run": "The learned potentials MACE-MPA-0, PET-MAD, PET-OMat and PET-OMATPES, relaxation in each (40 atoms): 49 s on 4 vCPUs (AMD EPYC)", "time_is_shared_with": ["PET-OMATPES", "PET-OMat"]}, {"method": "PET-OMat (a learned potential that was trained on PBE), at its own relaxed structure and not DFT's", "program": "UPET 0.3.1; MACE 0.3.16; ASE 3.30", "values": {"formation energy": -0.346}, "minus_measured": {"formation energy": -0.051}, "vCPU_hours": 0.59, "longest_run": "The learned potentials MACE-MPA-0, PET-MAD, PET-OMat and PET-OMATPES, relaxation in each (40 atoms): 49 s on 4 vCPUs (AMD EPYC)", "time_is_shared_with": ["PET-OMATPES", "MACE-MPA-0"]}, {"method": "PET-OMATPES (a learned potential that was trained on r²SCAN), at its own relaxed structure and not DFT's", "program": "UPET 0.3.1; MACE 0.3.16; ASE 3.30", "values": {"formation energy": -0.362}, "minus_measured": {"formation energy": -0.067}, "vCPU_hours": 0.59, "longest_run": "The learned potentials MACE-MPA-0, PET-MAD, PET-OMat and PET-OMATPES, relaxation in each (40 atoms): 49 s on 4 vCPUs (AMD EPYC)", "time_is_shared_with": ["PET-OMat", "MACE-MPA-0"]}], "the local density approximation": [{"method": "LDA", "program": "our DFT code", "notes": ["Its PAW files were made for PBE, and in tests two programs' LDA formation energies typically differed by 0.01 eV per atom, and by 0.02 in oxides."], "values": {"formation energy": -0.405}, "minus_measured": {"formation energy": -0.11}, "magnetic_order": "none", "vCPU_hours": 0.13, "longest_run": "Our DFT code, LDA single point (8 atoms, 432 k-points, spin-polarised, light settings): 12 s on 4 vCPUs (AMD EPYC)"}], "GGAs": [{"method": "AM05", "program": "VASP 6.6.1", "values": {"formation energy": -0.384}, "minus_measured": {"formation energy": -0.089}, "magnetic_order": "none"}, {"method": "BLYP", "program": "our DFT code", "values": {"formation energy": -0.286}, "minus_measured": {"formation energy": 0.009}, "magnetic_order": "none", "vCPU_hours": 0.093, "longest_run": "Our DFT code, BLYP relaxation (4 atoms, 15×15×15 k-mesh, 5 steps): 10 s on 4 vCPUs (AMD EPYC)"}, {"method": "PBE", "program": "VASP 6.6.1", "values": {"formation energy": -0.346}, "minus_measured": {"formation energy": -0.051}, "magnetic_order": "none"}, {"method": "PBE", "program": "our DFT code", "values": {"formation energy": -0.344}, "minus_measured": {"formation energy": -0.049}, "magnetic_order": "none", "vCPU_hours": 0.12, "longest_run": "Our DFT code, PBE relaxation (4 atoms, 15×15×15 k-mesh, 4 steps): 12 s on 4 vCPUs (AMD EPYC)"}, {"method": "PBEsol", "program": "our DFT code", "values": {"formation energy": -0.381}, "minus_measured": {"formation energy": -0.086}, "magnetic_order": "none", "vCPU_hours": 0.13, "longest_run": "Our DFT code, PBEsol single point (4 atoms, 8×8×8 k-mesh, spin-polarised, light settings): 11 s on 4 vCPUs (AMD EPYC)"}, {"method": "PBEsol", "program": "VASP 6.6.1", "values": {"formation energy": -0.384}, "minus_measured": {"formation energy": -0.089}, "magnetic_order": "none"}, {"method": "revPBE", "program": "our DFT code", "values": {"formation energy": -0.327}, "minus_measured": {"formation energy": -0.032}, "magnetic_order": "none", "vCPU_hours": 0.093, "longest_run": "Our DFT code, revPBE relaxation (4 atoms, 15×15×15 k-mesh, 4 steps): 11 s on 4 vCPUs (AMD EPYC)"}, {"method": "RPBE", "program": "our DFT code", "values": {"formation energy": -0.321}, "minus_measured": {"formation energy": -0.026}, "magnetic_order": "none", "vCPU_hours": 0.084, "longest_run": "Our DFT code, RPBE single point (8 atoms, 256 k-points, spin-polarised, light settings): 7 s on 4 vCPUs (AMD EPYC)"}], "GGAs with dispersion forces": [{"method": "BEEF-vdW", "program": "VASP 6.6.1", "values": {"formation energy": -0.329}, "minus_measured": {"formation energy": -0.034}, "magnetic_order": "none"}, {"method": "optB86b-vdW", "program": "VASP 6.6.1", "values": {"formation energy": -0.369}, "minus_measured": {"formation energy": -0.074}, "magnetic_order": "none"}, {"method": "optB88-vdW", "program": "VASP 6.6.1", "values": {"formation energy": -0.353}, "minus_measured": {"formation energy": -0.058}, "magnetic_order": "none"}, {"method": "PBE+D3", "program": "our DFT code", "values": {"formation energy": -0.377}, "minus_measured": {"formation energy": -0.082}, "magnetic_order": "none", "vCPU_hours": 0.13, "longest_run": "Our DFT code, PBE+D3 relaxation (4 atoms, 16×16×16 k-mesh, 3 steps): 12 s on 4 vCPUs (AMD EPYC)", "notes_on_the_results": {"notes": ["Its formation energy is from ferromagnetic fcc Ni (space group Fm-3m), ω-Ti (space group P6/mmm; PBE+D3 puts this form 15 meV per atom lower than hcp Ti) and fcc In (space group Fm-3m, not its usual form)."]}}, {"method": "rev-vdW-DF2", "program": "VASP 6.6.1", "values": {"formation energy": -0.367}, "minus_measured": {"formation energy": -0.072}, "magnetic_order": "none"}, {"method": "revPBE+D3", "program": "our DFT code", "values": {"formation energy": -0.386}, "minus_measured": {"formation energy": -0.091}, "magnetic_order": "none", "vCPU_hours": 0.11, "longest_run": "Our DFT code, revPBE+D3 relaxation (4 atoms, 16×16×16 k-mesh, 3 steps): 7 s on 4 vCPUs (AMD EPYC)", "notes_on_the_results": {"notes": ["Its formation energy is from ferromagnetic fcc Ni (space group Fm-3m), ω-Ti (space group P6/mmm; revPBE+D3 puts this form 19 meV per atom lower than hcp Ti) and fcc In (space group Fm-3m, not its usual form)."]}}, {"method": "rVV10", "program": "VASP 6.6.1", "values": {"formation energy": -0.317}, "minus_measured": {"formation energy": -0.022}, "magnetic_order": "none", "notes_on_the_results": {"notes": ["Its formation energy is from ferromagnetic fcc Ni (space group Fm-3m), hcp Ti (space group P6_3/mmc) and fcc In (space group Fm-3m, not its usual form)."]}}, {"method": "vdW-DF-cx", "program": "VASP 6.6.1", "values": {"formation energy": -0.382}, "minus_measured": {"formation energy": -0.087}, "magnetic_order": "none"}, {"method": "vdW-DF2", "program": "VASP 6.6.1", "values": {"formation energy": -0.249}, "minus_measured": {"formation energy": 0.046}, "magnetic_order": "none"}, {"method": "vdW-DF3-opt2", "program": "VASP 6.6.1", "values": {"formation energy": -0.371}, "minus_measured": {"formation energy": -0.076}, "magnetic_order": "none"}, {"method": "BEEF-vdW, with its ensemble's spread", "program": "VASP 6.6.1", "relaxed_again_from": "r²SCAN", "uncertainty_of_the_calculation": {"formation energy": 0.05}, "values": {"formation energy": -0.329}, "minus_measured": {"formation energy": -0.034}}], "meta-GGAs": [{"method": "LAK", "program": "VASP 6.6.1", "values": {"formation energy": -0.277}, "minus_measured": {"formation energy": 0.018}, "magnetic_order": "antiferromagnetic", "notes_on_the_results": {"notes": ["Its formation energy is from ferromagnetic fcc Ni (space group Fm-3m), ω-Ti (space group P6/mmm, ferrimagnetic in LAK, unlike the real metal; LAK puts this form 16 meV per atom lower than hcp Ti) and tetragonal In (space group I4/mmm)."]}}, {"method": "MS2", "program": "VASP 6.6.1", "notes": ["In our tests on magnetic metals, MS2's runs in VASP on one structure settled in states up to 0.17 eV per atom apart."], "values": {"formation energy": -0.334}, "minus_measured": {"formation energy": -0.039}, "magnetic_order": "ferromagnetic, undecided"}, {"method": "revTPSS", "program": "VASP 6.6.1", "notes": ["In our tests this functional took one or more elements, which it isn't run on, to energies that seem too low by over 0.1 eV per atom. A compound could do the same."], "values": {"formation energy": -0.384}, "minus_measured": {"formation energy": -0.089}, "magnetic_order": "none"}, {"method": "r²SCAN", "program": "our DFT code", "values": {"formation energy": -0.369, "cohesive energy": 4.47}, "minus_measured": {"formation energy": -0.074, "cohesive energy": 0.1}, "magnetic_order": "none", "vCPU_hours": 0.18, "longest_run": "Our DFT code, r²SCAN single point (8 atoms, 256 k-points, spin-polarised, light settings): 17 s on 4 vCPUs (Intel Xeon Platinum 8488C)", "notes_on_the_results": {"notes": ["Its formation energy is from ferromagnetic fcc Ni (space group Fm-3m), ω-Ti (space group P6/mmm, lower in r²SCAN than its usual form) and tetragonal In (space group I4/mmm)."]}}, {"method": "r²SCAN", "program": "VASP 6.6.1", "values": {"formation energy": -0.366, "cohesive energy": 4.45}, "minus_measured": {"formation energy": -0.071, "cohesive energy": 0.08}, "magnetic_order": "none", "notes_on_the_results": {"notes": ["Its formation energy is from ferromagnetic fcc Ni (space group Fm-3m), ω-Ti (space group P6/mmm, lower in r²SCAN than its usual form) and tetragonal In (space group I4/mmm)."]}}, {"method": "r²SCAN", "program": "ABINIT 10.8.3", "values": {"formation energy": -0.371}, "minus_measured": {"formation energy": -0.076}, "magnetic_order": "none", "notes_on_the_results": {"notes": ["Its formation energy is from ferromagnetic fcc Ni (space group Fm-3m), ω-Ti (space group P6/mmm, lower in r²SCAN than its usual form) and fcc In (space group Fm-3m)."]}}, {"method": "r²SCAN+D3", "program": "our DFT code", "values": {"formation energy": -0.386}, "minus_measured": {"formation energy": -0.091}, "magnetic_order": "none", "vCPU_hours": 0.17, "longest_run": "Our DFT code, r²SCAN+D3 single point (8 atoms, 256 k-points, spin-polarised, light settings): 20 s on 4 vCPUs (AMD EPYC)", "notes_on_the_results": {"notes": ["Its formation energy is from ferromagnetic fcc Ni (space group Fm-3m), ω-Ti (space group P6/mmm; r²SCAN+D3 puts this form 22 meV per atom lower than hcp Ti) and fcc In (space group Fm-3m, not its usual form)."]}}, {"method": "r²SCAN+D4", "program": "our DFT code", "values": {"formation energy": -0.375}, "minus_measured": {"formation energy": -0.08}, "magnetic_order": "none", "vCPU_hours": 0.16, "longest_run": "Our DFT code, r²SCAN+D4 single point (8 atoms, 256 k-points, spin-polarised, light settings): 16 s on 4 vCPUs (Intel Xeon)", "notes_on_the_results": {"notes": ["Its formation energy is from ferromagnetic fcc Ni (space group Fm-3m), ω-Ti (space group P6/mmm; r²SCAN+D4 puts this form 18 meV per atom lower than hcp Ti) and fcc In (space group Fm-3m, not its usual form)."]}}, {"method": "r²SCAN+rVV10", "program": "our DFT code", "values": {"formation energy": -0.382, "cohesive energy": 4.73}, "minus_measured": {"formation energy": -0.087, "cohesive energy": 0.36}, "magnetic_order": "none", "vCPU_hours": 0.15, "longest_run": "Our DFT code, r²SCAN+rVV10 single point (8 atoms, 256 k-points, spin-polarised, light settings): 10 s on 4 vCPUs (AMD EPYC)", "notes_on_the_results": {"notes": ["Its formation energy is from ferromagnetic fcc Ni (space group Fm-3m), ω-Ti (space group P6/mmm, lower in r²SCAN+rVV10 than its usual form) and fcc In (space group Fm-3m)."]}}], "hybrid functionals": [{"method": "B3LYP", "program": "our DFT code", "values": {}, "minus_measured": {}, "magnetic_order": "ferromagnetic", "vCPU_hours": 3.3, "longest_run": "Our DFT code, B3LYP relaxation (4 atoms, 7×7×7 k-mesh, spin-polarised, 4 steps): 5.9 min on 16 vCPUs (AMD EPYC)"}, {"method": "HSE06", "program": "our DFT code", "values": {"formation energy": -0.365}, "minus_measured": {"formation energy": -0.07}, "magnetic_order": "ferromagnetic", "vCPU_hours": 1.5, "longest_run": "Our DFT code, HSE06 relaxation (4 atoms, 7×7×7 k-mesh, spin-polarised, 3 steps): 1.9 min on 16 vCPUs (AMD EPYC)", "notes_on_the_results": {"notes": ["Its formation energy is from fcc Ni (space group Fm-3m, antiferromagnetic in the lowest state that our search found in HSE06, unlike the real metal), ω-Ti (space group P6/mmm, ferrimagnetic in the lowest state that our search found in HSE06, unlike the real metal; HSE06 puts this form 38 meV per atom lower than hcp Ti) and tetragonal In (space group I4/mmm)."]}}, {"method": "HSE06+D3", "program": "our DFT code", "values": {"formation energy": -0.449}, "minus_measured": {"formation energy": -0.154}, "magnetic_order": "ferromagnetic", "vCPU_hours": 3.4, "longest_run": "Our DFT code, HSE06+D3 relaxation (4 atoms, 432 k-points, spin-polarised, 6 steps): 6.1 min on 16 vCPUs (Intel Xeon)", "notes_on_the_results": {"notes": ["Its formation energy is from ferromagnetic fcc Ni (space group Fm-3m), ω-Ti (space group P6/mmm, ferrimagnetic in the lowest state that our search found in HSE06+D3, unlike the real metal; HSE06+D3 puts this form 37 meV per atom lower than hcp Ti) and fcc In (space group Fm-3m, not its usual form)."]}}, {"method": "HSEsol", "program": "our DFT code", "values": {"formation energy": -0.419}, "minus_measured": {"formation energy": -0.124}, "magnetic_order": "none", "vCPU_hours": 1.4, "longest_run": "Our DFT code, HSEsol single point (4 atoms, 7×7×7 k-mesh, spin-polarised): 93 s on 16 vCPUs (Intel Xeon)", "notes_on_the_results": {"notes": ["Its formation energy is from ferromagnetic fcc Ni (space group Fm-3m), ω-Ti (space group P6/mmm, ferrimagnetic in the lowest state that our search found in HSEsol, unlike the real metal; HSEsol puts this form 27 meV per atom lower than hcp Ti) and tetragonal In (space group I4/mmm)."]}}, {"method": "PBE0", "program": "our DFT code", "values": {}, "minus_measured": {}, "magnetic_order": "ferromagnetic", "vCPU_hours": 3.1, "longest_run": "Our DFT code, PBE0 single point (4 atoms, 7×7×7 k-mesh, spin-polarised): 3.1 min on 16 vCPUs (Intel Xeon)", "notes_on_the_results": {"notes": ["Its formation energy is from fcc Ni (space group Fm-3m, antiferromagnetic in the lowest state that our search found in PBE0, unlike the real metal), ω-Ti (space group P6/mmm; PBE0 puts this form 12 meV per atom lower than hcp Ti) and tetragonal In (space group I4/mmm)."]}}, {"method": "r²SCAN0", "program": "our DFT code", "values": {}, "minus_measured": {}, "magnetic_order": "ferromagnetic", "vCPU_hours": 4.1, "longest_run": "Our DFT code, r²SCAN0 relaxation (4 atoms, 7×7×7 k-mesh, spin-polarised, 4 steps): 4.7 min on 16 vCPUs (Intel Xeon)", "notes_on_the_results": {"notes": ["Its formation energy is from fcc Ni (space group Fm-3m, antiferromagnetic in the lowest state that our search found in r²SCAN0, unlike the real metal), ω-Ti (space group P6/mmm; r²SCAN0 puts this form 25 meV per atom lower than hcp Ti) and tetragonal In (space group I4/mmm)."]}}, {"method": "r²SCANh", "program": "our DFT code", "values": {}, "minus_measured": {}, "magnetic_order": "none", "vCPU_hours": 1.0, "longest_run": "Our DFT code, r²SCANh single point (4 atoms, 7×7×7 k-mesh, spin-polarised): 72 s on 16 vCPUs (AMD EPYC)"}], "the RPA": [{"method": "RPA", "program": "VASP 6.6.1", "structure_from": "r²SCAN", "qualified_as": {"formation energy": "from hcp Ti and fcc In"}, "uncertainty_of_the_calculation": {"formation energy": 0.04, "cohesive energy": 0.34}, "notes": ["The RPA's orbitals, r²SCAN's and not PBEsol's, were chosen here partly because they matched measured energies and volumes slightly better, in tests that may have included this crystal."], "values": {"formation energy": -0.36, "cohesive energy": 4.26}, "minus_measured": {"formation energy": -0.07, "cohesive energy": -0.11}}]}, "without_a_value": [{"methods": ["PBE+U in our DFT code"], "why": "Our set-up doesn't run it: PBE+U's Hubbard U and elements' energies were fitted to oxides, and don't hold in an alloy."}, {"methods": ["SCAN in VASP"], "why": "Our set-up doesn't run it."}, {"methods": ["r²SCAN-L in VASP"], "why": "Our set-up doesn't run it."}, {"methods": ["OFR2 in VASP"], "why": "Our set-up doesn't run it."}, {"methods": ["AFQMC on cohesion, on r²SCAN in our DFT code"], "why": "Our set-up doesn't run it: This set-up of AFQMC has no energy for a free atom of Ni."}, {"methods": ["diffusion Monte Carlo on cohesion, on r²SCAN in our DFT code"], "why": "Our set-up doesn't run it: As it's set up here, diffusion Monte Carlo takes only an insulator without moments, and this crystal isn't one."}]}